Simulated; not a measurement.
{"formula": "Si", "space_group": "Fd-3m", "property": "heat capacity and entropy", "units": {"heat capacity": "J/(K·mol of atoms)", "standard entropy": "J/(K·mol of atoms)"}, "notes": ["A measured heat capacity is at constant pressure, and so tends to lie above one at constant volume. It also includes any share of the spins and of the conduction electrons.", "A measured entropy includes any share of the spins and of the conduction electrons, and what expansion adds, which a value at a fixed volume leaves out.", "The starting structure is a measured one from the Crystallography Open Database, with 2 atoms in the primitive cell.", "A method without structure_from relaxed the crystal itself. Its time sums all of its runs on this crystal, with any search of magnetic orders. A method with structure_from starts from that ground state, whose runs its time leaves out, and so does one with relaxed_again_from, which then relaxes the crystal by its own method. Runs on elements and free atoms, which many crystals share, are mostly left out too. Machines differ, so like runs' times can differ severalfold. K-points are counted before symmetry."], "measured": [{"quantity": "heat capacity", "value": 20, "conditions": "at 298 K", "source": "assessed by Robie and Hemingway, U.S. Geological Survey Bulletin 2131, 1995"}, {"quantity": "standard entropy", "value": 18.81, "conditions": "at 298 K", "source": "assessed by Robie and Hemingway, U.S. Geological Survey Bulletin 2131, 1995"}], "calculated": {"learned potentials": [{"method": "PET-MAD", "program": "the learned potential PET-MAD", "relaxed_again_from": "r²SCAN", "calculation": "harmonic phonons in a learned potential", "qualified_as": {"heat capacity": "harmonic, at constant volume, on a structure that the potential relaxed and DFT didn't, at 298 K", "standard entropy": "harmonic, on a structure that the potential relaxed and DFT didn't, at 298 K"}, "values": {"heat capacity": 19.9, "standard entropy": 18.9}, "minus_measured": {"heat capacity": -0.1, "standard entropy": 0.1}, "vCPU_hours": 0.026, "longest_run": "phonopy, phonon spectrum and thermal properties from given force constants (2 atoms): 1 s on 4 vCPUs (AMD EPYC)"}, {"method": "PET-MAD, quasi-harmonic to first order, at constant pressure, on a structure that the potential relaxed and DFT didn't, at 300 K", "program": "the learned potential PET-MAD", "relaxed_again_from": "r²SCAN", "calculation": "quasi-harmonic phonons in a learned potential", "values": {"heat capacity": 20.0}, "minus_measured": {"heat capacity": 0.0}, "vCPU_hours": 0.063, "longest_run": "The learned potential PET-MAD, relaxation, and quasi-harmonic phonons in supercells (2-atom unit cell): 44 s on 4 vCPUs (AMD EPYC)"}, {"method": "PET-OMAD", "program": "the learned potential PET-OMAD", "relaxed_again_from": "r²SCAN", "calculation": "harmonic phonons in a learned potential", "qualified_as": {"heat capacity": "harmonic, at constant volume, on a structure that the potential relaxed and DFT didn't, at 298 K", "standard entropy": "harmonic, on a structure that the potential relaxed and DFT didn't, at 298 K"}, "values": {"heat capacity": 20.1, "standard entropy": 20.2}, "minus_measured": {"heat capacity": 0.1, "standard entropy": 1.4}, "vCPU_hours": 0.022, "longest_run": "phonopy, phonon dispersion from given force constants (2 atoms): 2 s on 4 vCPUs (AMD EPYC)"}, {"method": "PET-OMAD, quasi-harmonic to first order, at constant pressure, on a structure that the potential relaxed and DFT didn't, at 300 K", "program": "the learned potential PET-OMAD", "relaxed_again_from": "r²SCAN", "calculation": "quasi-harmonic phonons in a learned potential", "values": {"heat capacity": 20.1}, "minus_measured": {"heat capacity": 0.1}, "vCPU_hours": 0.052, "longest_run": "The learned potential PET-OMAD, relaxation, and quasi-harmonic phonons in supercells (2-atom unit cell): 33 s on 4 vCPUs (AMD EPYC)"}, {"method": "PET-OMat", "program": "the learned potential PET-OMat", "relaxed_again_from": "r²SCAN", "calculation": "harmonic phonons in a learned potential", "qualified_as": {"heat capacity": "harmonic, at constant volume, on a structure that the potential relaxed and DFT didn't, at 298 K", "standard entropy": "harmonic, on a structure that the potential relaxed and DFT didn't, at 298 K"}, "values": {"heat capacity": 19.9, "standard entropy": 19.2}, "minus_measured": {"heat capacity": -0.1, "standard entropy": 0.4}, "vCPU_hours": 0.023, "longest_run": "phonopy, phonon spectrum and thermal properties from given force constants (2 atoms): 2 s on 4 vCPUs (AMD EPYC)"}, {"method": "PET-OMat, quasi-harmonic to first order, at constant pressure, on a structure that the potential relaxed and DFT didn't, at 300 K", "program": "the learned potential PET-OMat", "relaxed_again_from": "r²SCAN", "calculation": "quasi-harmonic phonons in a learned potential", "values": {"heat capacity": 20.0}, "minus_measured": {"heat capacity": 0.0}, "vCPU_hours": 0.056, "longest_run": "The learned potential PET-OMat, relaxation, and quasi-harmonic phonons in supercells (2-atom unit cell): 38 s on 4 vCPUs (AMD EPYC)"}], "GGAs": [{"method": "PBEsol, quasi-harmonic to first order, at constant pressure, with the electrons' part, if any, at 300 K, on the crystal relaxed again in that", "program": "The DFT code; the learned potential PET-OMAD; the learned potential PET-MAD; the learned potential PET-OMat", "relaxed_again_from": "r²SCAN", "calculation": "quasi-harmonic phonons", "notes": ["Learned potentials only chose its wavevectors and screened its stability."], "values": {"heat capacity": 20.0}, "minus_measured": {"heat capacity": 0.0}, "vCPU_hours": 0.96, "longest_run": "PBEsol single point (12 atoms, 294 k-points): 16 s on 16 vCPUs (Intel Xeon)"}], "meta-GGAs": [{"method": "r²SCAN, quasi-harmonic to first order, at constant pressure, with the electrons' part, if any, at 300 K", "program": "The DFT code; the learned potential PET-OMAD; the learned potential PET-MAD; the learned potential PET-OMat", "structure_from": "r²SCAN", "calculation": "quasi-harmonic phonons", "notes": ["Learned potentials only chose its wavevectors and screened its stability."], "values": {"heat capacity": 19.8}, "minus_measured": {"heat capacity": -0.2}, "vCPU_hours": 2.1, "longest_run": "r²SCAN single point (12 atoms, 216 k-points): 48 s on 16 vCPUs (Intel Xeon)"}]}}